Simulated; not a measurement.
{"formula": "CoSe2", "space_group": "Pa-3", "property": "cell", "units": {"volume": "Å³ per atom", "a": "Å"}, "notes": ["The measured volume is a single paper's, mostly at room temperature, and other papers' can differ from it by 1 or 2%.", "A calculated cell leaves out zero-point and thermal expansion, unless its method names them.", "The starting structure is a measured one from the Crystallography Open Database, with 12 atoms in the primitive cell.", "The ground states with a U are in PBE+U (U = 3.32 eV on Co).", "Each ground state has the lowest of a few collinear magnetic orders, which needn't be the real crystal's.", "A method without structure_from relaxed the crystal itself. Its time sums all of its runs on this crystal, with any search of magnetic orders. A method with structure_from starts from that ground state, whose runs its time leaves out, and so does one with relaxed_again_from, which then relaxes the crystal by its own method. Runs on elements and free atoms, which many crystals share, are mostly left out too. Machines differ, so like runs' times can differ severalfold. K-points are counted before symmetry."], "notes_on_several_methods": [{"methods": ["BLYP", "PBE", "revPBE", "RPBE", "BEEF-vdW", "optB86b-vdW", "PBE+D3", "rev-vdW-DF2", "revPBE+D3", "rVV10", "vdW-DF2", "vdW-DF3-opt2", "MS2", "OFR2", "revTPSS", "r²SCAN", "r²SCAN+D3", "r²SCAN+D4", "r²SCAN+rVV10"], "note": "The ground state's runs didn't search the filling of the open d or f shell, so a state of lower energy, perhaps with a gap, may have been missed."}], "measured": [{"quantity": "volume", "value": 16.76, "conditions": "at an unlisted temperature", "source": "Acta Chemica Scandinavica, 1969; COD 9012536"}, {"quantity": "a", "value": 5.859, "conditions": "at an unlisted temperature", "source": "Acta Chemica Scandinavica, 1969; COD 9012536"}], "calculated": {"the local density approximation": [{"method": "LDA", "program": "our DFT code", "values": {"volume": 15.3, "a": 5.683}, "minus_measured": {"volume": -1.46, "a": -0.176}, "volume_above_measured_percent": -8.7, "magnetic_order": "none", "vCPU_hours": 0.68, "longest_run": "Our DFT code, LDA single point (24 atoms, 128 k-points, spin-polarised, light settings): 23 s on 16 vCPUs (AMD EPYC)"}], "GGAs": [{"method": "AM05", "program": "VASP 6.6.1", "values": {"volume": 15.65, "a": 5.727}, "minus_measured": {"volume": -1.11, "a": -0.132}, "volume_above_measured_percent": -6.6, "magnetic_order": "none"}, {"method": "BLYP", "program": "our DFT code", "values": {"volume": 18.23, "a": 6.025}, "minus_measured": {"volume": 1.47, "a": 0.166}, "volume_above_measured_percent": 8.8, "magnetic_order": "ferromagnetic", "vCPU_hours": 3.1, "longest_run": "Our DFT code, BLYP relaxation (24 atoms, 5×5×5 k-mesh, spin-polarised, 13 steps): 1.9 min on 16 vCPUs (AMD EPYC)"}, {"method": "PBE", "program": "our DFT code", "values": {"volume": 16.69, "a": 5.851}, "minus_measured": {"volume": -0.07, "a": -0.008}, "volume_above_measured_percent": -0.4, "magnetic_order": "ferromagnetic", "vCPU_hours": 2.9, "longest_run": "Our DFT code, PBE single point (24 atoms, 128 k-points, spin-polarised, light settings): 2.3 min on 16 vCPUs (AMD EPYC)"}, {"method": "PBEsol", "program": "our DFT code", "values": {"volume": 15.68, "a": 5.73}, "minus_measured": {"volume": -1.08, "a": -0.129}, "volume_above_measured_percent": -6.4, "magnetic_order": "none", "vCPU_hours": 2.2, "longest_run": "Our DFT code, PBEsol single point (12 atoms, 250 k-points, spin-polarised, light settings): 90 s on 16 vCPUs (AMD EPYC)"}, {"method": "revPBE", "program": "our DFT code", "values": {"volume": 17.08, "a": 5.897}, "minus_measured": {"volume": 0.32, "a": 0.038}, "volume_above_measured_percent": 1.9, "magnetic_order": "ferromagnetic", "vCPU_hours": 2.8, "longest_run": "Our DFT code, revPBE single point (12 atoms, 250 k-points, spin-polarised, light settings): 2.9 min on 16 vCPUs (Intel Xeon)"}, {"method": "RPBE", "program": "our DFT code", "values": {"volume": 17.24, "a": 5.914}, "minus_measured": {"volume": 0.48, "a": 0.055}, "volume_above_measured_percent": 2.9, "magnetic_order": "ferromagnetic", "vCPU_hours": 2.5, "longest_run": "Our DFT code, RPBE single point (12 atoms, 250 k-points, spin-polarised, light settings): 1.8 min on 16 vCPUs (AMD EPYC)"}], "GGAs with dispersion forces": [{"method": "BEEF-vdW", "program": "VASP 6.6.1", "values": {"volume": 17.32, "a": 5.924}, "minus_measured": {"volume": 0.56, "a": 0.065}, "volume_above_measured_percent": 3.3, "magnetic_order": "ferromagnetic"}, {"method": "optB86b-vdW", "program": "VASP 6.6.1", "values": {"volume": 16.28, "a": 5.802}, "minus_measured": {"volume": -0.48, "a": -0.057}, "volume_above_measured_percent": -2.9, "magnetic_order": "ferromagnetic, undecided"}, {"method": "PBE+D3", "program": "our DFT code", "values": {"volume": 16.02, "a": 5.772}, "minus_measured": {"volume": -0.74, "a": -0.087}, "volume_above_measured_percent": -4.4, "magnetic_order": "ferromagnetic, undecided", "vCPU_hours": 1.1, "longest_run": "Our DFT code, PBE+D3 single point (24 atoms, 64 k-points, spin-polarised, light settings): 48 s on 4 vCPUs (Intel Xeon)"}, {"method": "rev-vdW-DF2", "program": "VASP 6.6.1", "values": {"volume": 16.29, "a": 5.804}, "minus_measured": {"volume": -0.47, "a": -0.055}, "volume_above_measured_percent": -2.8, "magnetic_order": "ferromagnetic, undecided"}, {"method": "revPBE+D3", "program": "our DFT code", "values": {"volume": 15.76, "a": 5.74}, "minus_measured": {"volume": -1.0, "a": -0.119}, "volume_above_measured_percent": -6.0, "magnetic_order": "ferromagnetic", "vCPU_hours": 3.1, "longest_run": "Our DFT code, revPBE+D3 single point (12 atoms, 250 k-points, spin-polarised, light settings): 5.1 min on 16 vCPUs (Intel Xeon)"}, {"method": "rVV10", "program": "VASP 6.6.1", "values": {"volume": 17.55, "a": 5.95}, "minus_measured": {"volume": 0.79, "a": 0.091}, "volume_above_measured_percent": 4.7, "magnetic_order": "ferromagnetic"}, {"method": "vdW-DF-cx", "program": "VASP 6.6.1", "values": {"volume": 15.97, "a": 5.766}, "minus_measured": {"volume": -0.79, "a": -0.093}, "volume_above_measured_percent": -4.7, "magnetic_order": "none"}, {"method": "vdW-DF2", "program": "VASP 6.6.1", "values": {"volume": 19.29, "a": 6.14}, "minus_measured": {"volume": 2.53, "a": 0.281}, "volume_above_measured_percent": 15.1, "magnetic_order": "ferromagnetic"}, {"method": "vdW-DF3-opt2", "program": "VASP 6.6.1", "values": {"volume": 16.18, "a": 5.79}, "minus_measured": {"volume": -0.58, "a": -0.069}, "volume_above_measured_percent": -3.5, "magnetic_order": "ferromagnetic, undecided"}], "meta-GGAs": [{"method": "LAK", "program": "VASP 6.6.1", "values": {"volume": 20.48, "a": 6.263}, "minus_measured": {"volume": 3.72, "a": 0.404}, "volume_above_measured_percent": 22.2, "magnetic_order": "antiferromagnetic, undecided"}, {"method": "MS2", "program": "VASP 6.6.1", "notes": ["In our tests on magnetic metals, MS2's runs in VASP on one structure settled in states up to 0.17 eV per atom apart."], "values": {"volume": 16.66, "a": 5.847}, "minus_measured": {"volume": -0.1, "a": -0.012}, "volume_above_measured_percent": -0.6, "magnetic_order": "ferromagnetic"}, {"method": "OFR2", "program": "VASP 6.6.1", "values": {"volume": 16.29, "a": 5.803}, "minus_measured": {"volume": -0.47, "a": -0.056}, "volume_above_measured_percent": -2.8, "magnetic_order": "ferromagnetic"}, {"method": "revTPSS", "program": "VASP 6.6.1", "values": {"volume": 16.15, "a": 5.787}, "minus_measured": {"volume": -0.61, "a": -0.072}, "volume_above_measured_percent": -3.6, "magnetic_order": "ferromagnetic"}, {"method": "r²SCAN", "program": "our DFT code", "values": {"volume": 16.99, "a": 5.886}, "minus_measured": {"volume": 0.23, "a": 0.027}, "volume_above_measured_percent": 1.4, "magnetic_order": "ferromagnetic", "vCPU_hours": 3.8, "longest_run": "Our DFT code, r²SCAN relaxation (24 atoms, 216 k-points, spin-polarised, 6 steps): 1.9 min on 16 vCPUs (AMD EPYC)"}, {"method": "r²SCAN", "program": "VASP 6.6.1", "values": {"volume": 16.97, "a": 5.883}, "minus_measured": {"volume": 0.21, "a": 0.024}, "volume_above_measured_percent": 1.2, "magnetic_order": "ferromagnetic"}, {"method": "r²SCAN+D3", "program": "our DFT code", "values": {"volume": 16.62, "a": 5.842}, "minus_measured": {"volume": -0.14, "a": -0.017}, "volume_above_measured_percent": -0.9, "magnetic_order": "ferromagnetic", "vCPU_hours": 3.6, "longest_run": "Our DFT code, r²SCAN+D3 relaxation (24 atoms, 216 k-points, spin-polarised, 5 steps): 1.8 min on 16 vCPUs (Intel Xeon)"}, {"method": "r²SCAN+D4", "program": "our DFT code", "values": {"volume": 16.73, "a": 5.855}, "minus_measured": {"volume": -0.03, "a": -0.004}, "volume_above_measured_percent": -0.2, "magnetic_order": "ferromagnetic", "vCPU_hours": 4.6, "longest_run": "Our DFT code, r²SCAN+D4 relaxation (24 atoms, 100 k-points, spin-polarised, 7 steps): 2.7 min on 16 vCPUs (Intel Xeon)"}, {"method": "r²SCAN+rVV10", "program": "our DFT code", "values": {"volume": 16.7, "a": 5.852}, "minus_measured": {"volume": -0.06, "a": -0.007}, "volume_above_measured_percent": -0.3, "magnetic_order": "ferromagnetic", "vCPU_hours": 3.6, "longest_run": "Our DFT code, r²SCAN+rVV10 single point (24 atoms, 216 k-points, spin-polarised): 2.6 min on 16 vCPUs (Intel Xeon)"}], "functionals with a Hubbard U": [{"method": "PBE+U", "program": "our DFT code", "values": {"volume": 17.9, "a": 5.989}, "minus_measured": {"volume": 1.14, "a": 0.13}, "volume_above_measured_percent": 6.8, "magnetic_order": "ferromagnetic", "vCPU_hours": 4.8, "longest_run": "Our DFT code, PBE+U relaxation (24 atoms, 216 k-points, spin-polarised, 7 steps): 4.8 min on 16 vCPUs (AMD EPYC)"}], "hybrid functionals": [{"method": "B3LYP", "program": "our DFT code", "values": {"volume": 19.61}, "minus_measured": {"volume": 2.85}, "volume_above_measured_percent": 17.0, "magnetic_order": "ferromagnetic", "vCPU_hours": 27, "longest_run": "Our DFT code, B3LYP relaxation (12 atoms, 54 k-points, spin-polarised, 6 steps): 18 min on 16 vCPUs (Intel Xeon)"}, {"method": "HSE06", "program": "our DFT code", "values": {"volume": 17.74}, "minus_measured": {"volume": 0.98}, "volume_above_measured_percent": 5.8, "magnetic_order": "ferromagnetic, undecided", "vCPU_hours": 19, "longest_run": "Our DFT code, HSE06 relaxation (12 atoms, 54 k-points, spin-polarised, 4 steps): 12 min on 16 vCPUs (AMD EPYC)"}, {"method": "HSE06+D3", "program": "our DFT code", "caution": "Some of these results are doubtful; see the notes after them.", "values": {"volume": 17.28}, "minus_measured": {"volume": 0.52}, "volume_above_measured_percent": 3.1, "magnetic_order": "ferromagnetic, undecided", "vCPU_hours": 19, "longest_run": "Our DFT code, HSE06+D3 relaxation (12 atoms, 54 k-points, spin-polarised, 9 steps): 19 min on 16 vCPUs (AMD EPYC)", "notes_on_the_results": {"notes": ["D3's coefficients change steeply with this crystal's size, which may have given it a false cell, energy, modulus or magnetic order."]}}, {"method": "HSEsol", "program": "our DFT code", "values": {"volume": 16.56, "a": 5.835}, "minus_measured": {"volume": -0.2, "a": -0.024}, "volume_above_measured_percent": -1.2, "magnetic_order": "ferromagnetic, undecided", "vCPU_hours": 19, "longest_run": "Our DFT code, HSEsol relaxation (12 atoms, 54 k-points, spin-polarised, 7 steps): 34 min on 16 vCPUs (Intel Xeon)"}, {"method": "PBE0", "program": "our DFT code", "values": {"volume": 17.82}, "minus_measured": {"volume": 1.06}, "volume_above_measured_percent": 6.3, "magnetic_order": "ferromagnetic", "vCPU_hours": 34, "longest_run": "Our DFT code, PBE0 single point (12 atoms, 54 k-points, spin-polarised): 18 min on 16 vCPUs (Intel Xeon)"}, {"method": "r²SCANh", "program": "our DFT code", "values": {"volume": 17.27, "a": 5.918}, "minus_measured": {"volume": 0.51, "a": 0.059}, "volume_above_measured_percent": 3.0, "magnetic_order": "ferromagnetic, undecided", "vCPU_hours": 12, "longest_run": "Our DFT code, r²SCANh relaxation (12 atoms, 54 k-points, spin-polarised, 4 steps): 9.6 min on 16 vCPUs (Intel Xeon)"}]}, "without_a_value": [{"methods": ["r²SCAN0 in our DFT code"], "why": "It gave no result. The electrons lost their state as the crystal relaxed in r²SCAN0."}, {"methods": ["SCAN in VASP"], "why": "Our set-up doesn't run it."}], "notes_on_the_results": {"notes_on_several_methods": [{"methods": ["B3LYP", "HSE06", "HSE06+D3", "PBE0"], "note": "Its relaxed structure has space group Pbca."}]}}